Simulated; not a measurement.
{"formula": "CrF3", "space_group": "R-3c", "property": "formation and cohesive energy", "units": {"formation energy": "eV per atom", "cohesive energy": "eV per atom"}, "notes": ["A measured enthalpy of formation is usually for about 298 K, and from the elements in their standard states. It includes zero-point motion and the heat that the compound and its elements take up from 0 K, which a calculated formation energy leaves out.", "The measured volume is a single paper's, mostly at room temperature, and other papers' can differ from it by 1 or 2%.", "The starting structure is a measured one from the Crystallography Open Database, with 8 atoms in the primitive cell.", "The ground states with a U are in r²SCAN+U (U = 1 eV on Cr) and PBE+U (U = 2.8 eV on Cr).", "Each ground state has the lowest of a few collinear magnetic orders, which needn't be the real crystal's.", "A method without structure_from relaxed the crystal itself. Its time sums all of its runs on this crystal, with any search of magnetic orders. A method with structure_from starts from that ground state, whose runs its time leaves out, and so does one with relaxed_again_from, which then relaxes the crystal by its own method. Runs on elements and free atoms, which many crystals share, are mostly left out too. Machines differ, so like runs' times can differ severalfold. K-points are counted before symmetry."], "caution": "Some of these results are doubtful; see the notes after them.", "measured": [{"quantity": "enthalpy of formation", "value": -2.971, "conditions": "at 298 K, from gas-phase and heterogeneous equilibria, taken here to be of the form with space group R-3c", "source": "assessed by Nikitin et al., Russian Journal of Inorganic Chemistry, 2021"}, {"quantity": "cohesive energy", "value": 4.62, "conditions": "as an enthalpy, which we made from the first enthalpy of formation above and the elements' measured enthalpies of atomisation at 298 K", "source": "for the elements, McBride et al., NASA Glenn Coefficients for Calculating Thermodynamic Properties of Individual Species, 2002; Cox et al., CODATA Key Values for Thermodynamics, 1989", "remark": "Vibrations, and the free atoms' spin–orbit coupling, usually put such a value below the cohesive energy that is calculated without them, most of all with light or with heavy elements."}], "calculated": {"learned potentials": [{"method": "PET-OMATPES (a learned potential that was trained on r²SCAN), at its own relaxed structure and not DFT's", "program": "UPET 0.3.1; MACE 0.3.16; ASE 3.30", "values": {"formation energy": -3.136}, "minus_measured": {"formation energy": -0.165}, "vCPU_hours": 0.48, "longest_run": "The learned potentials MACE-MPA-0, PET-MAD, PET-OMat and PET-OMATPES, relaxation in each (36 atoms): 1.9 min on 4 vCPUs (AMD EPYC)"}], "the local density approximation": [{"method": "LDA", "program": "our DFT code", "notes": ["Its PAW files were made for PBE, and in tests two programs' LDA formation energies typically differed by 0.01 eV per atom, and by 0.02 in oxides."], "values": {"formation energy": -2.756}, "minus_measured": {"formation energy": 0.215}, "volume_above_measured_percent": -8.4, "magnetic_order": "antiferromagnetic", "vCPU_hours": 0.12, "longest_run": "Our DFT code, LDA single point (16 atoms, 32 k-points, spin-polarised, light settings): 10 s on 4 vCPUs (Intel Xeon)"}], "GGAs": [{"method": "BLYP", "program": "our DFT code", "values": {"formation energy": -2.811}, "minus_measured": {"formation energy": 0.16}, "volume_above_measured_percent": 11.0, "magnetic_order": "antiferromagnetic", "vCPU_hours": 0.12, "longest_run": "Our DFT code, BLYP single point (16 atoms, 32 k-points, spin-polarised, light settings): 12 s on 4 vCPUs (Intel Xeon)"}, {"method": "PBE", "program": "VASP 6.6.1", "values": {"formation energy": -2.649}, "minus_measured": {"formation energy": 0.322}, "volume_above_measured_percent": 6.0, "magnetic_order": "antiferromagnetic"}, {"method": "PBE", "program": "our DFT code", "values": {"formation energy": -2.645}, "minus_measured": {"formation energy": 0.326}, "volume_above_measured_percent": 5.9, "magnetic_order": "antiferromagnetic", "vCPU_hours": 0.14, "longest_run": "Our DFT code, PBE single point (32 atoms, 16 k-points, spin-polarised, light settings): 16 s on 4 vCPUs (Intel Xeon)"}, {"method": "PBEsol", "program": "our DFT code", "values": {"formation energy": -2.607}, "minus_measured": {"formation energy": 0.364}, "volume_above_measured_percent": -0.7, "magnetic_order": "antiferromagnetic", "vCPU_hours": 0.15, "longest_run": "Our DFT code, PBEsol single point (8 atoms, 432 k-points, spin-polarised): 11 s on 4 vCPUs (Intel Xeon)"}, {"method": "PBEsol", "program": "VASP 6.6.1", "values": {"formation energy": -2.61}, "minus_measured": {"formation energy": 0.361}, "volume_above_measured_percent": -0.9, "magnetic_order": "antiferromagnetic"}, {"method": "revPBE", "program": "our DFT code", "values": {"formation energy": -2.556}, "minus_measured": {"formation energy": 0.415}, "volume_above_measured_percent": 11.8, "magnetic_order": "antiferromagnetic", "vCPU_hours": 0.13, "longest_run": "Our DFT code, revPBE single point (16 atoms, 32 k-points, spin-polarised, light settings): 9 s on 4 vCPUs (Intel Xeon)"}, {"method": "RPBE", "program": "our DFT code", "values": {"formation energy": -2.577}, "minus_measured": {"formation energy": 0.394}, "volume_above_measured_percent": 12.8, "magnetic_order": "antiferromagnetic", "vCPU_hours": 0.11, "longest_run": "Our DFT code, RPBE relaxation (8 atoms, 108 k-points, spin-polarised, 7 steps): 7 s on 4 vCPUs (AMD EPYC)"}], "GGAs with dispersion forces": [{"method": "BEEF-vdW", "program": "VASP 6.6.1", "values": {"formation energy": -2.797}, "minus_measured": {"formation energy": 0.174}, "volume_above_measured_percent": 6.0, "magnetic_order": "antiferromagnetic"}, {"method": "optB86b-vdW", "program": "VASP 6.6.1", "values": {"formation energy": -2.752}, "minus_measured": {"formation energy": 0.219}, "volume_above_measured_percent": -2.7, "magnetic_order": "antiferromagnetic"}, {"method": "optB88-vdW", "program": "VASP 6.6.1", "values": {"formation energy": -2.848}, "minus_measured": {"formation energy": 0.123}, "volume_above_measured_percent": -2.0, "magnetic_order": "antiferromagnetic"}, {"method": "PBE+D3", "program": "our DFT code", "caution": "Some of these results are doubtful; see the notes after them.", "values": {"formation energy": -2.653}, "minus_measured": {"formation energy": 0.318}, "volume_above_measured_percent": -0.1, "magnetic_order": "antiferromagnetic", "vCPU_hours": 0.14, "longest_run": "Our DFT code, PBE+D3 single point (16 atoms, 32 k-points, spin-polarised, light settings): 9 s on 4 vCPUs (Intel Xeon)"}, {"method": "rev-vdW-DF2", "program": "VASP 6.6.1", "values": {"formation energy": -2.732}, "minus_measured": {"formation energy": 0.239}, "volume_above_measured_percent": -1.4, "magnetic_order": "antiferromagnetic"}, {"method": "rVV10", "program": "VASP 6.6.1", "values": {"formation energy": -2.801}, "minus_measured": {"formation energy": 0.17}, "volume_above_measured_percent": -0.9, "magnetic_order": "antiferromagnetic"}, {"method": "vdW-DF-cx", "program": "VASP 6.6.1", "values": {"formation energy": -2.67}, "minus_measured": {"formation energy": 0.301}, "volume_above_measured_percent": -2.9, "magnetic_order": "ferromagnetic, undecided"}, {"method": "vdW-DF2", "program": "VASP 6.6.1", "values": {"formation energy": -2.984}, "minus_measured": {"formation energy": -0.013}, "volume_above_measured_percent": 5.2, "magnetic_order": "antiferromagnetic"}, {"method": "vdW-DF3-opt2", "program": "VASP 6.6.1", "values": {"formation energy": -2.758}, "minus_measured": {"formation energy": 0.213}, "volume_above_measured_percent": -2.7, "magnetic_order": "antiferromagnetic"}, {"method": "BEEF-vdW, with its ensemble's spread", "program": "VASP 6.6.1", "relaxed_again_from": "r²SCAN+U", "magnetic_order_of_its_ground_state": "antiferromagnetic", "uncertainty_of_the_calculation": {"formation energy": 0.27}, "values": {"formation energy": -2.796}, "minus_measured": {"formation energy": 0.175}}], "meta-GGAs": [{"method": "LAK", "program": "VASP 6.6.1", "values": {"formation energy": -3.3}, "minus_measured": {"formation energy": -0.329}, "volume_above_measured_percent": -1.4, "magnetic_order": "antiferromagnetic"}, {"method": "MS2", "program": "VASP 6.6.1", "values": {"formation energy": -2.866}, "minus_measured": {"formation energy": 0.105}, "volume_above_measured_percent": 0.6, "magnetic_order": "antiferromagnetic"}, {"method": "OFR2", "program": "VASP 6.6.1", "notes": ["In our tests this functional took one or more elements, which it isn't run on, to energies that seem too low by over 0.1 eV per atom. A compound could do the same."], "values": {"formation energy": -2.749}, "minus_measured": {"formation energy": 0.222}, "volume_above_measured_percent": -3.7, "magnetic_order": "antiferromagnetic"}, {"method": "revTPSS", "program": "VASP 6.6.1", "notes": ["In our tests this functional took one or more elements, which it isn't run on, to energies that seem too low by over 0.1 eV per atom. A compound could do the same."], "values": {"formation energy": -2.639}, "minus_measured": {"formation energy": 0.332}, "volume_above_measured_percent": 3.7, "magnetic_order": "antiferromagnetic"}, {"method": "r²SCAN", "program": "our DFT code", "values": {"formation energy": -3.105, "cohesive energy": 4.64}, "minus_measured": {"formation energy": -0.134, "cohesive energy": 0.02}, "volume_above_measured_percent": -1.3, "magnetic_order": "antiferromagnetic", "vCPU_hours": 0.26, "longest_run": "Our DFT code, r²SCAN single point with band energies (8 atoms, 432 k-points, bands at 146 k-points, spin-polarised): 19 s on 16 vCPUs (Intel Xeon)"}, {"method": "r²SCAN", "program": "VASP 6.6.1", "values": {"formation energy": -3.123, "cohesive energy": 4.62}, "minus_measured": {"formation energy": -0.152, "cohesive energy": 0.0}, "volume_above_measured_percent": -0.9, "magnetic_order": "antiferromagnetic"}, {"method": "r²SCAN", "program": "ABINIT 10.8.3", "notes": ["With this program's PAW files, the formation energies of some oxides, nitrides and fluorides lay 0.04 to 0.07 eV per atom from another program's in tests."], "values": {"formation energy": -3.108}, "minus_measured": {"formation energy": -0.137}, "volume_above_measured_percent": -2.3, "magnetic_order": "antiferromagnetic"}, {"method": "r²SCAN+D3", "program": "our DFT code", "caution": "Some of these results are doubtful; see the notes after them.", "values": {"formation energy": -3.119}, "minus_measured": {"formation energy": -0.148}, "volume_above_measured_percent": -1.7, "magnetic_order": "antiferromagnetic", "vCPU_hours": 0.14, "longest_run": "Our DFT code, r²SCAN+D3 single point (16 atoms, 32 k-points, spin-polarised, light settings): 12 s on 4 vCPUs (Intel Xeon)"}, {"method": "r²SCAN+D4", "program": "our DFT code", "values": {"formation energy": -3.13}, "minus_measured": {"formation energy": -0.159}, "volume_above_measured_percent": -3.3, "magnetic_order": "antiferromagnetic", "vCPU_hours": 0.13, "longest_run": "Our DFT code, r²SCAN+D4 relaxation (8 atoms, 108 k-points, spin-polarised, 7 steps): 10 s on 4 vCPUs (AMD EPYC)"}, {"method": "r²SCAN+rVV10", "program": "our DFT code", "values": {"formation energy": -3.133, "cohesive energy": 4.73}, "minus_measured": {"formation energy": -0.162, "cohesive energy": 0.11}, "volume_above_measured_percent": -4.9, "magnetic_order": "antiferromagnetic", "vCPU_hours": 0.19, "longest_run": "Our DFT code, r²SCAN+rVV10 single point (8 atoms, 432 k-points, spin-polarised): 13 s on 4 vCPUs (Intel Xeon)"}, {"method": "SCAN", "program": "VASP 6.6.1", "values": {"formation energy": -3.182}, "minus_measured": {"formation energy": -0.211}, "volume_above_measured_percent": -2.6, "magnetic_order": "antiferromagnetic"}], "functionals with a Hubbard U": [{"method": "PBE+U", "program": "our DFT code", "is_fitted_to_such_measurements": true, "notes": ["The reference energies of O₂, F₂, Cl₂ and each metal with a U, and most values of U, were fitted to measured formation enthalpies, which may have included this crystal's."], "values": {"formation energy": -3.069}, "minus_measured": {"formation energy": -0.098}, "volume_above_measured_percent": 4.8, "magnetic_order": "antiferromagnetic", "vCPU_hours": 0.23, "longest_run": "Our DFT code, PBE+U single point (16 atoms, 256 k-points, spin-polarised): 13 s on 16 vCPUs (AMD EPYC)"}, {"method": "r²SCAN+U", "program": "our DFT code", "is_fitted_to_such_measurements": true, "notes": ["The reference energies of O₂, F₂, Cl₂ and each metal with a U, and most values of U, were fitted to measured formation enthalpies, which may have included this crystal's."], "values": {"formation energy": -3.045}, "minus_measured": {"formation energy": -0.074}, "volume_above_measured_percent": -2.2, "magnetic_order": "antiferromagnetic", "vCPU_hours": 0.21, "longest_run": "Our DFT code, r²SCAN+U relaxation (8 atoms, 108 k-points, spin-polarised, 7 steps): 13 s on 4 vCPUs (AMD EPYC)"}], "hybrid functionals": [{"method": "B3LYP", "program": "our DFT code", "values": {"formation energy": -3.182}, "minus_measured": {"formation energy": -0.211}, "volume_above_measured_percent": 8.9, "magnetic_order": "antiferromagnetic", "vCPU_hours": 0.66, "longest_run": "Our DFT code, B3LYP relaxation (8 atoms, 50 k-points, spin-polarised, 7 steps): 27 s on 16 vCPUs (AMD EPYC)"}, {"method": "HSE06", "program": "our DFT code", "values": {"formation energy": -3.054}, "minus_measured": {"formation energy": -0.083}, "volume_above_measured_percent": 5.1, "magnetic_order": "antiferromagnetic", "vCPU_hours": 0.98, "longest_run": "Our DFT code, HSE06 relaxation (8 atoms, 50 k-points, spin-polarised, 7 steps): 76 s on 16 vCPUs (Intel Xeon)"}, {"method": "HSE06+D3", "program": "our DFT code", "caution": "Some of these results are doubtful; see the notes after them.", "values": {"formation energy": -3.068}, "minus_measured": {"formation energy": -0.097}, "volume_above_measured_percent": 0.1, "magnetic_order": "antiferromagnetic", "vCPU_hours": 1.0, "longest_run": "Our DFT code, HSE06+D3 relaxation (8 atoms, 50 k-points, spin-polarised, 10 steps): 40 s on 16 vCPUs (AMD EPYC)"}, {"method": "HSEsol", "program": "our DFT code", "values": {"formation energy": -3.069}, "minus_measured": {"formation energy": -0.098}, "volume_above_measured_percent": 0.0, "magnetic_order": "antiferromagnetic", "vCPU_hours": 2.4, "longest_run": "Our DFT code, HSEsol relaxation (8 atoms, 50 k-points, spin-polarised, 6 steps): 3.5 min on 16 vCPUs (Intel Xeon)"}, {"method": "PBE0", "program": "our DFT code", "values": {"formation energy": -3.062}, "minus_measured": {"formation energy": -0.091}, "volume_above_measured_percent": 4.9, "magnetic_order": "antiferromagnetic", "vCPU_hours": 0.8, "longest_run": "Our DFT code, PBE0 single point (8 atoms, 50 k-points, spin-polarised): 41 s on 16 vCPUs (Intel Xeon)"}, {"method": "r²SCAN0", "program": "our DFT code", "values": {"formation energy": -3.338}, "minus_measured": {"formation energy": -0.367}, "volume_above_measured_percent": -0.2, "magnetic_order": "antiferromagnetic", "vCPU_hours": 1.0, "longest_run": "Our DFT code, r²SCAN0 relaxation (8 atoms, 50 k-points, spin-polarised, 8 steps): 77 s on 16 vCPUs (Intel Xeon)"}, {"method": "r²SCANh", "program": "our DFT code", "values": {"formation energy": -3.21}, "minus_measured": {"formation energy": -0.239}, "volume_above_measured_percent": -1.5, "magnetic_order": "antiferromagnetic", "vCPU_hours": 0.7, "longest_run": "Our DFT code, r²SCANh single point (8 atoms, 50 k-points, spin-polarised): 33 s on 16 vCPUs (Intel Xeon)"}], "the RPA": [{"method": "RPA", "program": "VASP 6.6.1", "structure_from": "r²SCAN+U", "magnetic_order_of_its_ground_state": "antiferromagnetic", "qualified_as": {"formation energy": "from antiferromagnetic bcc Cr and F₂ molecules"}, "uncertainty_of_the_calculation": {"formation energy": 0.04, "cohesive energy": 0.06}, "notes": ["In our tests on six magnetic compounds with O, S or F and no f element, VASP's RPA missed the measured formation enthalpies by 0.05 eV per atom on average (r²SCAN by 0.08), and bound NiO 0.12 too weakly.", "The RPA's orbitals, r²SCAN's and not PBEsol's, were chosen here partly because they matched measured energies and volumes slightly better, in tests that may have included this crystal."], "values": {"formation energy": -2.89, "cohesive energy": 4.34}, "minus_measured": {"formation energy": 0.08, "cohesive energy": -0.28}}]}, "without_a_value": [{"methods": ["AM05 in VASP"], "why": "It ran, and gave no value of this that we count. Its report says: Elemental F couldn't be calculated in AM05, so there is no formation energy."}, {"methods": ["AFQMC on cohesion"], "why": "Our set-up doesn't run it: As it's set up here, AFQMC walks closed shells at one k-point, so it takes only an insulator without moments, and this crystal isn't one."}, {"methods": ["diffusion Monte Carlo on cohesion"], "why": "Our set-up doesn't run it: As it's set up here, diffusion Monte Carlo takes only an insulator without moments, and this crystal isn't one."}], "notes_on_the_results": {"notes_on_several_methods": [{"methods": ["PBE+D3", "revPBE+D3", "r²SCAN+D3", "HSE06+D3"], "note": "D3's coefficients change steeply with this crystal's size, which may have given it a false cell, energy, modulus or magnetic order."}]}}